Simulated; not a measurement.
{"formula": "KTiO(AsO4)", "space_group": "Pna2_1", "property": "cell", "units": {"volume": "Å³ per atom", "a": "Å", "b": "Å", "c": "Å"}, "notes": ["The measured volume is a single paper's, mostly at room temperature, and other papers' can differ from it by 1 or 2%.", "A calculated cell leaves out zero-point and thermal expansion, unless its method names them.", "The starting structure is a measured one from the Crystallography Open Database, with 64 atoms in the primitive cell.", "A method without structure_from relaxed the crystal itself. Its time sums all of its runs on this crystal, with any search of magnetic orders. A method with structure_from starts from that ground state, whose runs its time leaves out, and so does one with relaxed_again_from, which then relaxes the crystal by its own method. Runs on elements and free atoms, which many crystals share, are mostly left out too. Machines differ, so like runs' times can differ severalfold. K-points are counted before symmetry."], "measured": [{"quantity": "volume", "value": 14.56, "conditions": "at an unlisted temperature", "source": "Mayo et al., Acta Crystallographica B, 1994; COD 2101228"}, {"quantity": "a", "value": 13.13, "conditions": "at an unlisted temperature", "source": "Mayo et al., Acta Crystallographica B, 1994; COD 2101228"}, {"quantity": "b", "value": 6.581, "conditions": "at an unlisted temperature", "source": "Mayo et al., Acta Crystallographica B, 1994; COD 2101228"}, {"quantity": "c", "value": 10.781, "conditions": "at an unlisted temperature", "source": "Mayo et al., Acta Crystallographica B, 1994; COD 2101228"}], "calculated": {"the local density approximation": [{"method": "LDA", "program": "dft", "values": {"volume": 14.0, "a": 12.959, "b": 6.485, "c": 10.663}, "minus_measured": {"volume": -0.56, "a": -0.171, "b": -0.096, "c": -0.118}, "volume_above_measured_percent": -3.8, "vCPU_hours": 0.74, "longest_run": "LDA single point with band energies (64 atoms, 12 k-points, bands at 39 k-points): 44 s on 16 vCPUs (AMD EPYC)"}], "GGAs": [{"method": "BLYP", "program": "dft", "values": {"volume": 15.61, "a": 13.461, "b": 6.73, "c": 11.026}, "minus_measured": {"volume": 1.05, "a": 0.331, "b": 0.149, "c": 0.245}, "volume_above_measured_percent": 7.2, "vCPU_hours": 0.81, "longest_run": "BLYP single point with band energies (64 atoms, 12 k-points, bands at 27 k-points): 46 s on 16 vCPUs (AMD EPYC)"}, {"method": "PBE", "program": "dft", "values": {"volume": 15.14, "a": 13.323, "b": 6.668, "c": 10.911}, "minus_measured": {"volume": 0.58, "a": 0.193, "b": 0.087, "c": 0.13}, "volume_above_measured_percent": 4.0, "vCPU_hours": 0.66, "longest_run": "PBE single point with band energies (64 atoms, 12 k-points, bands at 39 k-points): 43 s on 16 vCPUs (AMD EPYC)"}, {"method": "PBEsol", "program": "dft", "values": {"volume": 14.56, "a": 13.142, "b": 6.58, "c": 10.776}, "minus_measured": {"volume": 0.0, "a": 0.012, "b": -0.001, "c": -0.005}, "volume_above_measured_percent": 0.0, "vCPU_hours": 1.8, "longest_run": "PBEsol single point with band energies (64 atoms, 12 k-points, bands at 39 k-points): 2.7 min on 16 vCPUs (Intel Xeon)"}, {"method": "revPBE", "program": "dft", "values": {"volume": 15.63, "a": 13.466, "b": 6.739, "c": 11.021}, "minus_measured": {"volume": 1.07, "a": 0.336, "b": 0.158, "c": 0.24}, "volume_above_measured_percent": 7.3, "vCPU_hours": 1.4, "longest_run": "revPBE single point (64 atoms, 54 k-points): 2.5 min on 16 vCPUs (Intel Xeon)"}, {"method": "RPBE", "program": "dft", "values": {"volume": 15.76, "a": 13.504, "b": 6.756, "c": 11.057}, "minus_measured": {"volume": 1.2, "a": 0.374, "b": 0.175, "c": 0.276}, "volume_above_measured_percent": 8.3, "vCPU_hours": 0.83, "longest_run": "RPBE single point with band energies (64 atoms, 8 k-points, bands at 28 k-points): 52 s on 16 vCPUs (AMD EPYC)"}], "GGAs with dispersion forces": [{"method": "PBE+D3", "program": "dft", "values": {"volume": 14.69, "a": 13.185, "b": 6.605, "c": 10.794}, "minus_measured": {"volume": 0.13, "a": 0.055, "b": 0.024, "c": 0.013}, "volume_above_measured_percent": 0.9, "vCPU_hours": 0.84, "longest_run": "PBE+D3 relaxation (64 atoms, 12 k-points, 7 steps): 55 s on 16 vCPUs (Intel Xeon)"}, {"method": "revPBE+D3", "program": "dft", "values": {"volume": 14.69, "a": 13.192, "b": 6.627, "c": 10.755}, "minus_measured": {"volume": 0.13, "a": 0.062, "b": 0.046, "c": -0.026}, "volume_above_measured_percent": 0.9, "vCPU_hours": 0.84, "longest_run": "revPBE+D3 single point with band energies (64 atoms, 12 k-points, bands at 39 k-points): 48 s on 16 vCPUs (AMD EPYC)"}], "meta-GGAs": [{"method": "r²SCAN", "program": "dft", "values": {"volume": 14.58, "a": 13.142, "b": 6.587, "c": 10.782}, "minus_measured": {"volume": 0.02, "a": 0.012, "b": 0.006, "c": 0.001}, "volume_above_measured_percent": 0.2, "vCPU_hours": 1.1, "longest_run": "r²SCAN single point (64 atoms, 54 k-points): 97 s on 16 vCPUs (Intel Xeon)"}, {"method": "r²SCAN+D3", "program": "dft", "values": {"volume": 14.39, "a": 13.079, "b": 6.556, "c": 10.737}, "minus_measured": {"volume": -0.17, "a": -0.051, "b": -0.025, "c": -0.044}, "volume_above_measured_percent": -1.2, "vCPU_hours": 0.98, "longest_run": "r²SCAN+D3 single point with band energies (64 atoms, 12 k-points, bands at 39 k-points): 53 s on 16 vCPUs (Intel Xeon)"}, {"method": "r²SCAN+D4", "program": "dft", "values": {"volume": 14.44, "a": 13.098, "b": 6.565, "c": 10.748}, "minus_measured": {"volume": -0.12, "a": -0.032, "b": -0.016, "c": -0.033}, "volume_above_measured_percent": -0.8, "vCPU_hours": 1.1, "longest_run": "r²SCAN+D4 relaxation (64 atoms, 12 k-points, 8 steps): 54 s on 16 vCPUs (AMD EPYC)"}, {"method": "r²SCAN+rVV10", "program": "dft", "values": {"volume": 14.38, "a": 13.076, "b": 6.555, "c": 10.734}, "minus_measured": {"volume": -0.18, "a": -0.054, "b": -0.026, "c": -0.047}, "volume_above_measured_percent": -1.2, "vCPU_hours": 1.2, "longest_run": "r²SCAN+rVV10 relaxation (64 atoms, 12 k-points, 8 steps): 55 s on 16 vCPUs (Intel Xeon)"}], "hybrid functionals": [{"method": "B3LYP", "program": "dft", "values": {"volume": 15.02, "a": 13.282, "b": 6.645, "c": 10.893}, "minus_measured": {"volume": 0.46, "a": 0.152, "b": 0.064, "c": 0.112}, "volume_above_measured_percent": 3.2, "vCPU_hours": 3.6, "longest_run": "B3LYP relaxation (64 atoms, 4 k-points, 7 steps): 2.7 min on 32 vCPUs (AMD EPYC)"}, {"method": "HSE06", "program": "dft", "values": {"volume": 14.62, "a": 13.163, "b": 6.593, "c": 10.783}, "minus_measured": {"volume": 0.06, "a": 0.033, "b": 0.012, "c": 0.002}, "volume_above_measured_percent": 0.5, "vCPU_hours": 4.8, "longest_run": "HSE06 single point with band energies (64 atoms, 8 k-points, bands at 3 k-points): 4.2 min on 32 vCPUs (Intel Xeon)"}, {"method": "HSE06+D3", "program": "dft", "values": {"volume": 14.13, "a": 13.009, "b": 6.52, "c": 10.663}, "minus_measured": {"volume": -0.43, "a": -0.121, "b": -0.061, "c": -0.118}, "volume_above_measured_percent": -2.9, "vCPU_hours": 3.3, "longest_run": "HSE06+D3 relaxation (64 atoms, 4 k-points, 6 steps): 2.1 min on 32 vCPUs (AMD EPYC)"}, {"method": "HSEsol", "program": "dft", "values": {"volume": 14.23, "a": 13.041, "b": 6.532, "c": 10.691}, "minus_measured": {"volume": -0.33, "a": -0.089, "b": -0.049, "c": -0.09}, "volume_above_measured_percent": -2.2, "vCPU_hours": 11, "longest_run": "HSEsol relaxation (64 atoms, 4 k-points, 8 steps): 14 min on 32 vCPUs (AMD EPYC)"}, {"method": "PBE0", "program": "dft", "values": {"volume": 14.61, "a": 13.161, "b": 6.591, "c": 10.782}, "minus_measured": {"volume": 0.05, "a": 0.031, "b": 0.01, "c": 0.001}, "volume_above_measured_percent": 0.4, "vCPU_hours": 3.5, "longest_run": "PBE0 relaxation (64 atoms, 4 k-points, 6 steps): 1.9 min on 32 vCPUs (AMD EPYC)"}, {"method": "r²SCAN0", "program": "dft", "values": {"volume": 14.3, "a": 13.057, "b": 6.544, "c": 10.709}, "minus_measured": {"volume": -0.26, "a": -0.073, "b": -0.037, "c": -0.072}, "volume_above_measured_percent": -1.8, "vCPU_hours": 4.7, "longest_run": "r²SCAN0 relaxation (64 atoms, 4 k-points, 7 steps): 4.4 min on 32 vCPUs (Intel Xeon)"}, {"method": "r²SCANh", "program": "dft", "values": {"volume": 14.46, "a": 13.107, "b": 6.568, "c": 10.753}, "minus_measured": {"volume": -0.1, "a": -0.023, "b": -0.013, "c": -0.028}, "volume_above_measured_percent": -0.6, "vCPU_hours": 3.3, "longest_run": "r²SCANh single point with band energies (64 atoms, 8 k-points, bands at 1 k-point): 1.9 min on 32 vCPUs (Intel Xeon)"}]}}